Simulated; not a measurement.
{"formula": "SnS2", "space_group": "P-3m1", "property": "formation and cohesive energy", "units": {"formation energy": "eV per atom", "cohesive energy": "eV per atom"}, "notes": ["A measured enthalpy of formation is usually for about 298 K, and from the elements in their standard states. It includes zero-point motion and the heat that the compound and its elements take up from 0 K, which a calculated formation energy leaves out.", "The measured volume is a single paper's, mostly at room temperature, and other papers' can differ from it by 1 or 2%.", "The starting structure is a measured one from the Crystallography Open Database, with 3 atoms in the primitive cell.", "A method without structure_from relaxed the crystal itself. Its time sums all of its runs on this crystal, with any search of magnetic orders. A method with structure_from starts from that ground state, whose runs its time leaves out, and so does one with relaxed_again_from, which then relaxes the crystal by its own method. Runs on elements and free atoms, which many crystals share, are mostly left out too. Machines differ, so like runs' times can differ severalfold. K-points are counted before symmetry."], "caution": "Some of these results are doubtful; see the notes after them.", "measured": [{"quantity": "enthalpy of formation", "value": -0.529, "conditions": "taken here to be of the form with space group P-3m1", "source": "quoted by Baryshev and Thimsen, arXiv:1403.4496, 2014"}, {"quantity": "cohesive energy", "value": 3.48, "conditions": "as an enthalpy, which we made from the first enthalpy of formation above and the elements' measured enthalpies of atomisation at 298 K", "source": "for the elements, Cox et al., CODATA Key Values for Thermodynamics, 1989", "remark": "Vibrations, and the free atoms' spin–orbit coupling, usually put such a value below the cohesive energy that is calculated without them, most of all with light or with heavy elements."}], "calculated": {"learned potentials": [{"method": "MACE-MPA-0 (a learned potential that was trained on PBE), at its own relaxed structure and not DFT's", "program": "UPET 0.3.1; MACE 0.3.16; ASE 3.30", "values": {"formation energy": -0.377}, "minus_measured": {"formation energy": 0.152}, "vCPU_hours": 0.34, "longest_run": "The learned potentials MACE-MPA-0, PET-MAD, PET-OMat and PET-OMATPES, relaxation in each (32 atoms): 1.9 min on 4 vCPUs (AMD EPYC)", "time_is_shared_with": ["PET-MAD", "PET-OMATPES"]}, {"method": "PET-MAD (a learned potential that was trained on r²SCAN), at its own relaxed structure and not DFT's", "program": "UPET 0.3.1; MACE 0.3.16; ASE 3.30", "values": {"formation energy": -0.48}, "minus_measured": {"formation energy": 0.049}, "vCPU_hours": 0.34, "longest_run": "The learned potentials MACE-MPA-0, PET-MAD, PET-OMat and PET-OMATPES, relaxation in each (32 atoms): 1.9 min on 4 vCPUs (AMD EPYC)", "time_is_shared_with": ["PET-OMATPES", "MACE-MPA-0"]}, {"method": "PET-OMATPES (a learned potential that was trained on r²SCAN), at its own relaxed structure and not DFT's", "program": "UPET 0.3.1; MACE 0.3.16; ASE 3.30", "values": {"formation energy": -0.479}, "minus_measured": {"formation energy": 0.05}, "vCPU_hours": 0.34, "longest_run": "The learned potentials MACE-MPA-0, PET-MAD, PET-OMat and PET-OMATPES, relaxation in each (32 atoms): 1.9 min on 4 vCPUs (AMD EPYC)", "time_is_shared_with": ["PET-MAD", "MACE-MPA-0"]}], "the local density approximation": [{"method": "LDA", "program": "our DFT code", "notes": ["Its PAW files were made for PBE, and in tests two programs' LDA formation energies typically differed by 0.01 eV per atom, and by 0.02 in oxides."], "values": {"formation energy": -0.428}, "minus_measured": {"formation energy": 0.101}, "volume_above_measured_percent": -4.0, "vCPU_hours": 0.033, "longest_run": "Our DFT code, LDA single point with band energies (3 atoms, 196 k-points, bands at 118 k-points): 7 s on 4 vCPUs (Intel Xeon)"}], "GGAs": [{"method": "BLYP", "program": "our DFT code", "caution": "Some of these results are doubtful; see the notes after them.", "values": {"formation energy": -0.296}, "minus_measured": {"formation energy": 0.233}, "volume_above_measured_percent": 97.0, "vCPU_hours": 0.068, "longest_run": "Our DFT code, BLYP relaxation (3 atoms, 400 k-points, 13 steps): 22 s on 4 vCPUs (Intel Xeon)"}, {"method": "PBE", "program": "VASP 6.6.1", "caution": "Some of these results are doubtful; see the notes after them.", "values": {"formation energy": -0.38}, "minus_measured": {"formation energy": 0.149}, "volume_above_measured_percent": 22.0}, {"method": "PBE", "program": "our DFT code", "caution": "Some of these results are doubtful; see the notes after them.", "values": {"formation energy": -0.385}, "minus_measured": {"formation energy": 0.144}, "volume_above_measured_percent": 22.2, "vCPU_hours": 0.054, "longest_run": "Our DFT code, PBE relaxation (3 atoms, 576 k-points, 9 steps): 18 s on 4 vCPUs (Intel Xeon)"}, {"method": "PBEsol", "program": "our DFT code", "values": {"formation energy": -0.424}, "minus_measured": {"formation energy": 0.105}, "volume_above_measured_percent": 3.3, "vCPU_hours": 0.03, "longest_run": "Our DFT code, PBEsol relaxation (3 atoms, 600 k-points, 7 steps): 7 s on 4 vCPUs (Intel Xeon)"}, {"method": "PBEsol", "program": "VASP 6.6.1", "values": {"formation energy": -0.419}, "minus_measured": {"formation energy": 0.11}, "volume_above_measured_percent": 3.3}, {"method": "revPBE", "program": "our DFT code", "caution": "Some of these results are doubtful; see the notes after them.", "values": {"formation energy": -0.343}, "minus_measured": {"formation energy": 0.186}, "volume_above_measured_percent": 52.5, "vCPU_hours": 0.043, "longest_run": "Our DFT code, revPBE relaxation (3 atoms, 144 k-points, 26 steps): 15 s on 4 vCPUs (Intel Xeon)"}, {"method": "RPBE", "program": "our DFT code", "caution": "Some of these results are doubtful; see the notes after them.", "values": {"formation energy": -0.337}, "minus_measured": {"formation energy": 0.192}, "volume_above_measured_percent": 39.7, "vCPU_hours": 0.062, "longest_run": "Our DFT code, RPBE relaxation (3 atoms, 500 k-points, 4 steps): 25 s on 4 vCPUs (Intel Xeon)"}], "GGAs with dispersion forces": [{"method": "BEEF-vdW", "program": "VASP 6.6.1", "values": {"formation energy": -0.389}, "minus_measured": {"formation energy": 0.14}, "volume_above_measured_percent": 13.3}, {"method": "optB86b-vdW", "program": "VASP 6.6.1", "values": {"formation energy": -0.446}, "minus_measured": {"formation energy": 0.083}, "volume_above_measured_percent": 2.0}, {"method": "optB88-vdW", "program": "VASP 6.6.1", "values": {"formation energy": -0.44}, "minus_measured": {"formation energy": 0.089}, "volume_above_measured_percent": 3.8}, {"method": "PBE+D3", "program": "our DFT code", "values": {"formation energy": -0.446}, "minus_measured": {"formation energy": 0.083}, "volume_above_measured_percent": -0.2, "vCPU_hours": 0.033, "longest_run": "Our DFT code, PBE+D3 relaxation (3 atoms, 700 k-points, 5 steps): 7 s on 4 vCPUs (Intel Xeon)"}, {"method": "rev-vdW-DF2", "program": "VASP 6.6.1", "values": {"formation energy": -0.44}, "minus_measured": {"formation energy": 0.089}, "volume_above_measured_percent": 2.1}, {"method": "revPBE+D3", "program": "our DFT code", "values": {"formation energy": -0.482}, "minus_measured": {"formation energy": 0.047}, "volume_above_measured_percent": -4.2, "vCPU_hours": 0.053, "longest_run": "Our DFT code, revPBE+D3 relaxation (3 atoms, 700 k-points, 5 steps): 24 s on 4 vCPUs (Intel Xeon)"}, {"method": "rVV10", "program": "VASP 6.6.1", "values": {"formation energy": -0.403}, "minus_measured": {"formation energy": 0.126}, "volume_above_measured_percent": 4.1}, {"method": "vdW-DF-cx", "program": "VASP 6.6.1", "values": {"formation energy": -0.447}, "minus_measured": {"formation energy": 0.082}, "volume_above_measured_percent": 0.6}, {"method": "vdW-DF2", "program": "VASP 6.6.1", "values": {"formation energy": -0.35}, "minus_measured": {"formation energy": 0.179}, "volume_above_measured_percent": 13.6}, {"method": "vdW-DF3-opt2", "program": "VASP 6.6.1", "values": {"formation energy": -0.439}, "minus_measured": {"formation energy": 0.09}, "volume_above_measured_percent": 1.0}, {"method": "BEEF-vdW, with its ensemble's spread", "program": "VASP 6.6.1", "relaxed_again_from": "r²SCAN+rVV10", "uncertainty_of_the_calculation": {"formation energy": 0.07}, "values": {"formation energy": -0.389}, "minus_measured": {"formation energy": 0.14}}], "meta-GGAs": [{"method": "LAK", "program": "VASP 6.6.1", "values": {"formation energy": -0.466}, "minus_measured": {"formation energy": 0.063}, "volume_above_measured_percent": 9.0}, {"method": "MS2", "program": "VASP 6.6.1", "values": {"formation energy": -0.487}, "minus_measured": {"formation energy": 0.042}, "volume_above_measured_percent": 11.8}, {"method": "OFR2", "program": "VASP 6.6.1", "notes": ["In our tests this functional took one or more elements, which it isn't run on, to energies that seem too low by over 0.1 eV per atom. A compound could do the same."], "values": {"formation energy": -0.469}, "minus_measured": {"formation energy": 0.06}, "volume_above_measured_percent": 4.1}, {"method": "r²SCAN", "program": "our DFT code", "values": {"formation energy": -0.492, "cohesive energy": 3.55}, "minus_measured": {"formation energy": 0.037, "cohesive energy": 0.07}, "volume_above_measured_percent": 8.1, "vCPU_hours": 0.039, "longest_run": "Our DFT code, r²SCAN relaxation (3 atoms, 600 k-points, 6 steps): 10 s on 4 vCPUs (Intel Xeon)"}, {"method": "r²SCAN", "program": "VASP 6.6.1", "values": {"formation energy": -0.493, "cohesive energy": 3.52}, "minus_measured": {"formation energy": 0.036, "cohesive energy": 0.04}, "volume_above_measured_percent": 7.9}, {"method": "r²SCAN", "program": "ABINIT 10.8.3", "values": {"formation energy": -0.494}, "minus_measured": {"formation energy": 0.035}, "volume_above_measured_percent": 8.4}, {"method": "r²SCAN+D3", "program": "our DFT code", "values": {"formation energy": -0.52}, "minus_measured": {"formation energy": 0.009}, "volume_above_measured_percent": 1.8, "vCPU_hours": 0.041, "longest_run": "Our DFT code, r²SCAN+D3 relaxation (3 atoms, 700 k-points, 5 steps): 8 s on 4 vCPUs (Intel Xeon)"}, {"method": "r²SCAN+D4", "program": "our DFT code", "values": {"formation energy": -0.514}, "minus_measured": {"formation energy": 0.015}, "volume_above_measured_percent": 2.9, "vCPU_hours": 0.047, "longest_run": "Our DFT code, r²SCAN+D4 single point (3 atoms, 144 k-points, spin-polarised): 16 s on 4 vCPUs (Intel Xeon)"}, {"method": "r²SCAN+rVV10", "program": "our DFT code", "values": {"formation energy": -0.521, "cohesive energy": 3.73}, "minus_measured": {"formation energy": 0.008, "cohesive energy": 0.25}, "volume_above_measured_percent": 2.0, "vCPU_hours": 0.079, "longest_run": "Our DFT code, r²SCAN+rVV10 relaxation (3 atoms, 144 k-points, 8 steps): 25 s on 4 vCPUs (AMD EPYC)"}, {"method": "SCAN", "program": "VASP 6.6.1", "values": {"formation energy": -0.447}, "minus_measured": {"formation energy": 0.082}, "volume_above_measured_percent": 5.9}, {"method": "r²SCAN+rVV10, corrected for spin–orbit coupling", "program": "our DFT code", "structure_from": "r²SCAN+rVV10", "spin_orbit_shift_from": {"formation energy": "r²SCAN+rVV10+SOC in our DFT code", "cohesive energy": "r²SCAN+rVV10+SOC in our DFT code"}, "values": {"formation energy": -0.516}, "minus_measured": {"formation energy": 0.013}, "vCPU_hours": 0.0078, "longest_run": "Our DFT code, r²SCAN+rVV10+SOC single point with band energies (3 atoms, 108 k-points, bands at 12 k-points): 7 s on 4 vCPUs (AMD EPYC)"}, {"method": "r²SCAN, corrected for spin–orbit coupling", "program": "our DFT code", "structure_from": "r²SCAN", "spin_orbit_shift_from": {"formation energy": "r²SCAN+SOC in our DFT code", "cohesive energy": "r²SCAN+SOC in our DFT code"}, "values": {"formation energy": -0.486}, "minus_measured": {"formation energy": 0.043}, "vCPU_hours": 0.0044, "longest_run": "Our DFT code, r²SCAN+SOC single point with band energies (3 atoms, 108 k-points, bands at 12 k-points): 4 s on 4 vCPUs (Intel Xeon)"}], "hybrid functionals": [{"method": "B3LYP", "program": "our DFT code", "caution": "Some of these results are doubtful; see the notes after them.", "values": {"formation energy": -0.345}, "minus_measured": {"formation energy": 0.184}, "volume_above_measured_percent": 57.7, "vCPU_hours": 0.47, "longest_run": "Our DFT code, B3LYP relaxation (3 atoms, 75 k-points, 21 steps): 71 s on 16 vCPUs (Intel Xeon)"}, {"method": "HSE06", "program": "our DFT code", "values": {"formation energy": -0.436}, "minus_measured": {"formation energy": 0.093}, "volume_above_measured_percent": 16.4, "vCPU_hours": 0.81, "longest_run": "Our DFT code, HSE06 relaxation (3 atoms, 75 k-points, 9 steps): 87 s on 16 vCPUs (Intel Xeon)"}, {"method": "HSE06", "program": "VASP 6.6.1", "values": {"formation energy": -0.426}, "minus_measured": {"formation energy": 0.103}, "volume_above_measured_percent": 20.0}, {"method": "HSE06+D3", "program": "our DFT code", "values": {"formation energy": -0.517}, "minus_measured": {"formation energy": 0.012}, "volume_above_measured_percent": -3.7, "vCPU_hours": 0.43, "longest_run": "Our DFT code, HSE06 single point with band energies (3 atoms, 196 k-points, bands at 3 k-points): 53 s on 16 vCPUs (Intel Xeon)"}, {"method": "HSEsol", "program": "our DFT code", "values": {"formation energy": -0.462}, "minus_measured": {"formation energy": 0.067}, "volume_above_measured_percent": 4.8, "vCPU_hours": 0.68, "longest_run": "Our DFT code, HSEsol relaxation (3 atoms, 75 k-points, 8 steps): 1.7 min on 16 vCPUs (Intel Xeon)"}, {"method": "PBE0", "program": "our DFT code", "values": {"formation energy": -0.44}, "minus_measured": {"formation energy": 0.089}, "volume_above_measured_percent": 16.6, "vCPU_hours": 0.51, "longest_run": "Our DFT code, PBE0 relaxation (3 atoms, 75 k-points, 9 steps): 43 s on 16 vCPUs (Intel Xeon)"}, {"method": "r²SCAN0", "program": "our DFT code", "values": {"formation energy": -0.49}, "minus_measured": {"formation energy": 0.039}, "volume_above_measured_percent": 7.2, "vCPU_hours": 0.28, "longest_run": "Our DFT code, r²SCAN0 single point with band energies (3 atoms, 196 k-points, bands at 3 k-points): 29 s on 16 vCPUs (Intel Xeon)"}, {"method": "r²SCANh", "program": "our DFT code", "values": {"formation energy": -0.491}, "minus_measured": {"formation energy": 0.038}, "volume_above_measured_percent": 7.7, "vCPU_hours": 0.28, "longest_run": "Our DFT code, r²SCANh relaxation (3 atoms, 75 k-points, 4 steps): 43 s on 16 vCPUs (Intel Xeon)"}, {"method": "HSE06, corrected for spin–orbit coupling", "program": "our DFT code", "structure_from": "HSE06", "spin_orbit_shift_from": {"formation energy": "r²SCAN+SOC in our DFT code"}, "values": {"formation energy": -0.43}, "minus_measured": {"formation energy": 0.099}, "vCPU_hours": 0.13, "longest_run": "Our DFT code, HSE06+SOC single point with band energies (3 atoms, 75 k-points, bands at 4 k-points): 29 s on 16 vCPUs (Intel Xeon)"}], "the RPA": [{"method": "RPA", "program": "VASP 6.6.1", "structure_from": "r²SCAN+rVV10", "qualified_as": {"formation energy": "from white Sn"}, "uncertainty_of_the_calculation": {"formation energy": 0.03, "cohesive energy": 0.05}, "notes": ["The RPA's orbitals, r²SCAN's and not PBEsol's, were chosen here partly because they matched measured energies and volumes slightly better, in tests that may have included this crystal."], "values": {"formation energy": -0.55, "cohesive energy": 3.46}, "minus_measured": {"formation energy": -0.02, "cohesive energy": -0.02}}], "quantum Monte Carlo and coupled clusters": [{"method": "AFQMC", "program": "Our DFT code; VASP 6.6.1", "structure_from": "r²SCAN+rVV10", "uncertainty_of_the_calculation": {"cohesive energy": 0.06}, "notes": ["Our DFT code calculated the energy by auxiliary-field quantum Monte Carlo (AFQMC) for the structure that r²SCAN+rVV10 relaxed, in a supercell of 9 atoms at one k-point, with a basis made from PBEsol's orbitals. VASP carried it to the infinite crystal by the random-phase approximation (RPA) on Hartree–Fock orbitals."], "values": {"cohesive energy": 3.65}, "minus_measured": {"cohesive energy": 0.17}}, {"method": "diffusion Monte Carlo", "program": "QMCPACK 4.4.0; Quantum ESPRESSO 7.5", "structure_from": "r²SCAN+rVV10", "uncertainty_of_the_calculation": {"cohesive energy": 0.07}, "notes": ["In our tests, compounds of Ga, Ge, In, Sn, Pb and Bi, whose pseudopotentials have the outer d shell in the core, were bound from 0.5 eV too strongly to 1.2 too weakly for each such atom, so the cohesive energy of SnS₂ may be off by up to 0.40 eV per atom, beyond its error.", "Spin–orbit coupling, which is left out, lowers the free atoms by about 0.12 eV per atom, by measured or calculated levels, so the cohesive energy of SnS₂ is too high by up to about that much, here and in a functional alike."], "values": {"cohesive energy": 3.62}, "minus_measured": {"cohesive energy": 0.14}}]}, "without_a_value": [{"methods": ["AM05 in VASP"], "why": "It ran, and gave no value of this that we count. Its report says: Elemental S couldn't be calculated in AM05, so there is no formation energy."}, {"methods": ["revTPSS in VASP"], "why": "Our set-up doesn't run it."}, {"methods": ["r²SCAN-L in VASP"], "why": "Our set-up doesn't run it."}], "notes_on_the_results": {"notes_on_several_methods": [{"methods": ["BLYP", "revPBE", "RPBE", "B3LYP"], "note": "Its relaxation moved far from the starting structure, so its bonding may differ from the real crystal's."}, {"methods": ["BLYP", "PBE", "revPBE", "RPBE", "B3LYP", "HSE06 in VASP 6.6.1"], "note": "Its layers, chains or molecules are all but unbound in this functional, so its volume probably depends on where the relaxation stopped."}]}}